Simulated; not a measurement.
{"formula": "PtSn", "space_group": "P6_3/mmc", "property": "formation and cohesive energy", "units": {"formation energy": "eV per atom", "cohesive energy": "eV per atom"}, "notes": ["A measured enthalpy of formation is usually for about 298 K, and from the elements in their standard states. It includes zero-point motion and the heat that the compound and its elements take up from 0 K, which a calculated formation energy leaves out.", "The measured volume is a single paper's, mostly at room temperature, and other papers' can differ from it by 1 or 2%.", "The starting structure is a measured one from the Crystallography Open Database, with 4 atoms in the primitive cell.", "A method without structure_from relaxed the crystal itself. Its time sums all of its runs on this crystal, with any search of magnetic orders. A method with structure_from starts from that ground state, whose runs its time leaves out, and so does one with relaxed_again_from, which then relaxes the crystal by its own method. Runs on elements and free atoms, which many crystals share, are mostly left out too. Machines differ, so like runs' times can differ severalfold. K-points are counted before symmetry."], "notes_on_several_methods": [{"methods": ["r²SCAN", "r²SCAN+D3", "r²SCAN+D4", "r²SCAN, corrected for spin–orbit coupling"], "note": "Grey tin, the reference for Sn, really lies about 0.02 eV per atom below white tin, the metal (Mehl et al., arXiv:2010.07168), and r²SCAN makes that 0.13. So a metal's formation energy can be about 0.1 eV too high for each Sn atom, as our fit to measured intermetallics also finds, with a wide scatter. That changes its energy above competing phases only as far as elemental Sn is one of those competing phases."}], "measured": [{"quantity": "enthalpy of formation", "value": -0.607, "conditions": "give or take 0.022, at 298 K, by direct calorimetry, taken here to be of the form with space group P6_3/mmc", "source": "Ferro et al., 1973"}, {"quantity": "cohesive energy", "value": 5.1, "conditions": "as an enthalpy, which we made from the first enthalpy of formation above and the elements' measured enthalpies of atomisation at 298 K", "source": "for the elements, Li, A Compendium of Geochemistry, 2000, Table I-2, mostly from the NBS tables of 1982; Cox et al., CODATA Key Values for Thermodynamics, 1989", "remark": "Vibrations, and the free atoms' spin–orbit coupling, usually put such a value below the cohesive energy that is calculated without them, most of all with light or with heavy elements."}], "calculated": {"learned potentials": [{"method": "MACE-MPA-0 (a learned potential that was trained on PBE), at its own relaxed structure and not DFT's", "program": "UPET 0.3.1; MACE 0.3.16; ASE 3.30", "values": {"formation energy": -0.591}, "minus_measured": {"formation energy": 0.016}, "vCPU_hours": 0.32, "longest_run": "The learned potentials MACE-MPA-0, PET-MAD, PET-OMat and PET-OMATPES, relaxation in each (18 atoms): 42 s on 4 vCPUs (AMD EPYC)", "time_is_shared_with": ["PET-MAD", "PET-OMATPES", "PET-OMat"]}, {"method": "PET-MAD (a learned potential that was trained on r²SCAN), at its own relaxed structure and not DFT's", "program": "UPET 0.3.1; MACE 0.3.16; ASE 3.30", "values": {"formation energy": -0.606}, "minus_measured": {"formation energy": 0.001}, "vCPU_hours": 0.32, "longest_run": "The learned potentials MACE-MPA-0, PET-MAD, PET-OMat and PET-OMATPES, relaxation in each (18 atoms): 42 s on 4 vCPUs (AMD EPYC)", "time_is_shared_with": ["PET-OMATPES", "PET-OMat", "MACE-MPA-0"]}, {"method": "PET-OMat (a learned potential that was trained on PBE), at its own relaxed structure and not DFT's", "program": "UPET 0.3.1; MACE 0.3.16; ASE 3.30", "values": {"formation energy": -0.581}, "minus_measured": {"formation energy": 0.026}, "vCPU_hours": 0.32, "longest_run": "The learned potentials MACE-MPA-0, PET-MAD, PET-OMat and PET-OMATPES, relaxation in each (18 atoms): 42 s on 4 vCPUs (AMD EPYC)", "time_is_shared_with": ["PET-MAD", "PET-OMATPES", "MACE-MPA-0"]}, {"method": "PET-OMATPES (a learned potential that was trained on r²SCAN), at its own relaxed structure and not DFT's", "program": "UPET 0.3.1; MACE 0.3.16; ASE 3.30", "values": {"formation energy": -0.601}, "minus_measured": {"formation energy": 0.006}, "vCPU_hours": 0.32, "longest_run": "The learned potentials MACE-MPA-0, PET-MAD, PET-OMat and PET-OMATPES, relaxation in each (18 atoms): 42 s on 4 vCPUs (AMD EPYC)", "time_is_shared_with": ["PET-MAD", "PET-OMat", "MACE-MPA-0"]}], "the local density approximation": [{"method": "LDA", "program": "our DFT code", "notes": ["Its PAW files were made for PBE, and in tests two programs' LDA formation energies typically differed by 0.01 eV per atom, and by 0.02 in oxides."], "values": {"formation energy": -0.597}, "minus_measured": {"formation energy": 0.01}, "volume_above_measured_percent": -1.6, "vCPU_hours": 0.039, "longest_run": "Our DFT code, LDA relaxation (4 atoms, 3,072 k-points, 5 steps): 10 s on 4 vCPUs (AMD EPYC)"}], "GGAs": [{"method": "AM05", "program": "VASP 6.6.1", "values": {"formation energy": -0.585}, "minus_measured": {"formation energy": 0.022}, "volume_above_measured_percent": 0.1}, {"method": "BLYP", "program": "our DFT code", "values": {"formation energy": -0.503}, "minus_measured": {"formation energy": 0.104}, "volume_above_measured_percent": 11.8, "vCPU_hours": 0.037, "longest_run": "Our DFT code, BLYP relaxation (4 atoms, 3,072 k-points, 4 steps): 10 s on 4 vCPUs (AMD EPYC)"}, {"method": "PBE", "program": "VASP 6.6.1", "values": {"formation energy": -0.569}, "minus_measured": {"formation energy": 0.038}, "volume_above_measured_percent": 4.9}, {"method": "PBE", "program": "our DFT code", "values": {"formation energy": -0.567}, "minus_measured": {"formation energy": 0.04}, "volume_above_measured_percent": 4.9, "vCPU_hours": 0.041, "longest_run": "Our DFT code, PBE relaxation (4 atoms, 3,072 k-points, 5 steps): 11 s on 4 vCPUs (AMD EPYC)"}, {"method": "PBEsol", "program": "our DFT code", "values": {"formation energy": -0.587}, "minus_measured": {"formation energy": 0.02}, "volume_above_measured_percent": 0.6, "vCPU_hours": 0.037, "longest_run": "Our DFT code, PBEsol relaxation (4 atoms, 3,072 k-points, 5 steps): 11 s on 4 vCPUs (AMD EPYC)"}, {"method": "PBEsol", "program": "VASP 6.6.1", "values": {"formation energy": -0.588}, "minus_measured": {"formation energy": 0.019}, "volume_above_measured_percent": 0.5}, {"method": "revPBE", "program": "our DFT code", "values": {"formation energy": -0.552}, "minus_measured": {"formation energy": 0.055}, "volume_above_measured_percent": 6.5, "vCPU_hours": 0.039, "longest_run": "Our DFT code, revPBE relaxation (4 atoms, 3,072 k-points, 5 steps): 11 s on 4 vCPUs (AMD EPYC)"}, {"method": "RPBE", "program": "our DFT code", "values": {"formation energy": -0.546}, "minus_measured": {"formation energy": 0.061}, "volume_above_measured_percent": 7.1, "vCPU_hours": 0.04, "longest_run": "Our DFT code, RPBE relaxation (4 atoms, 3,072 k-points, 5 steps): 12 s on 4 vCPUs (AMD EPYC)"}], "GGAs with dispersion forces": [{"method": "BEEF-vdW", "program": "VASP 6.6.1", "values": {"formation energy": -0.528}, "minus_measured": {"formation energy": 0.079}, "volume_above_measured_percent": 7.2, "notes_on_the_results": {"notes": ["Its formation energy is from fcc Pt (space group Fm-3m, ferromagnetic in BEEF-vdW, unlike the real metal) and grey Sn (space group Fd-3m)."]}}, {"method": "optB86b-vdW", "program": "VASP 6.6.1", "values": {"formation energy": -0.563}, "minus_measured": {"formation energy": 0.044}, "volume_above_measured_percent": 2.7}, {"method": "optB88-vdW", "program": "VASP 6.6.1", "values": {"formation energy": -0.56}, "minus_measured": {"formation energy": 0.047}, "volume_above_measured_percent": 5.0}, {"method": "PBE+D3", "program": "our DFT code", "values": {"formation energy": -0.56}, "minus_measured": {"formation energy": 0.047}, "volume_above_measured_percent": 1.5, "vCPU_hours": 0.04, "longest_run": "Our DFT code, PBE+D3 relaxation (4 atoms, 3,072 k-points, 5 steps): 10 s on 4 vCPUs (AMD EPYC)"}, {"method": "rev-vdW-DF2", "program": "VASP 6.6.1", "values": {"formation energy": -0.565}, "minus_measured": {"formation energy": 0.042}, "volume_above_measured_percent": 3.1}, {"method": "revPBE+D3", "program": "our DFT code", "values": {"formation energy": -0.533}, "minus_measured": {"formation energy": 0.074}, "volume_above_measured_percent": 0.0, "vCPU_hours": 0.037, "longest_run": "Our DFT code, revPBE+D3 relaxation (4 atoms, 3,072 k-points, 5 steps): 10 s on 4 vCPUs (AMD EPYC)"}, {"method": "rVV10", "program": "VASP 6.6.1", "values": {"formation energy": -0.533}, "minus_measured": {"formation energy": 0.074}, "volume_above_measured_percent": 8.4}, {"method": "vdW-DF-cx", "program": "VASP 6.6.1", "values": {"formation energy": -0.559}, "minus_measured": {"formation energy": 0.048}, "volume_above_measured_percent": 1.1}, {"method": "vdW-DF2", "program": "VASP 6.6.1", "values": {"formation energy": -0.473}, "minus_measured": {"formation energy": 0.134}, "volume_above_measured_percent": 17.1}, {"method": "vdW-DF3-opt2", "program": "VASP 6.6.1", "values": {"formation energy": -0.56}, "minus_measured": {"formation energy": 0.047}, "volume_above_measured_percent": 2.8}, {"method": "BEEF-vdW, with its ensemble's spread", "program": "VASP 6.6.1", "relaxed_again_from": "r²SCAN", "uncertainty_of_the_calculation": {"formation energy": 0.09}, "values": {"formation energy": -0.528}, "minus_measured": {"formation energy": 0.079}}], "meta-GGAs": [{"method": "LAK", "program": "VASP 6.6.1", "notes": ["Its formation energy is from fcc Pt (space group Fm-3m, ferromagnetic in LAK, unlike the real metal) and grey Sn (space group Fd-3m)."], "values": {"formation energy": -0.481}, "minus_measured": {"formation energy": 0.126}, "volume_above_measured_percent": 7.2}, {"method": "MS2", "program": "VASP 6.6.1", "values": {"formation energy": -0.614}, "minus_measured": {"formation energy": -0.007}, "volume_above_measured_percent": 0.0}, {"method": "OFR2", "program": "VASP 6.6.1", "notes": ["In our tests this functional took one or more elements, which it isn't run on, to energies that seem too low by over 0.1 eV per atom. A compound could do the same."], "values": {"formation energy": -0.605}, "minus_measured": {"formation energy": 0.002}, "volume_above_measured_percent": 0.6}, {"method": "r²SCAN", "program": "our DFT code", "values": {"formation energy": -0.607, "cohesive energy": 5.08}, "minus_measured": {"formation energy": 0.0, "cohesive energy": -0.02}, "volume_above_measured_percent": 1.9, "vCPU_hours": 0.063, "longest_run": "Our DFT code, r²SCAN single point with band energies (4 atoms, 700 k-points, bands at 218 k-points): 7 s on 4 vCPUs (AMD EPYC)"}, {"method": "r²SCAN", "program": "VASP 6.6.1", "values": {"formation energy": -0.607, "cohesive energy": 5.04}, "minus_measured": {"formation energy": 0.0, "cohesive energy": -0.06}, "volume_above_measured_percent": 2.0}, {"method": "r²SCAN", "program": "ABINIT 10.8.3", "values": {"formation energy": -0.616}, "minus_measured": {"formation energy": -0.009}, "volume_above_measured_percent": 2.1}, {"method": "r²SCAN+D3", "program": "our DFT code", "values": {"formation energy": -0.615}, "minus_measured": {"formation energy": -0.008}, "volume_above_measured_percent": 0.5, "vCPU_hours": 0.084, "longest_run": "Our DFT code, r²SCAN+D3 relaxation (4 atoms, 3,072 k-points, 4 steps): 12 s on 16 vCPUs (Intel Xeon)"}, {"method": "r²SCAN+D4", "program": "our DFT code", "values": {"formation energy": -0.615}, "minus_measured": {"formation energy": -0.008}, "volume_above_measured_percent": 1.0, "vCPU_hours": 0.05, "longest_run": "Our DFT code, r²SCAN+D4 relaxation (4 atoms, 567 k-points, 5 steps): 7 s on 4 vCPUs (AMD EPYC)"}, {"method": "r²SCAN+rVV10", "program": "our DFT code", "values": {"formation energy": -0.616, "cohesive energy": 5.41}, "minus_measured": {"formation energy": -0.009, "cohesive energy": 0.31}, "volume_above_measured_percent": 0.7, "vCPU_hours": 0.06, "longest_run": "Our DFT code, r²SCAN+rVV10 single point with density of states (4 atoms, 2,156 k-points): 8 s on 4 vCPUs (AMD EPYC)"}, {"method": "SCAN", "program": "VASP 6.6.1", "notes": ["Its formation energy is from fcc Pt (space group Fm-3m, ferromagnetic in SCAN, unlike the real metal) and grey Sn (space group Fd-3m)."], "values": {"formation energy": -0.683}, "minus_measured": {"formation energy": -0.076}, "volume_above_measured_percent": -0.4}, {"method": "r²SCAN+rVV10, corrected for spin–orbit coupling", "program": "our DFT code", "structure_from": "r²SCAN+rVV10", "spin_orbit_shift_from": {"formation energy": "r²SCAN+rVV10+SOC in our DFT code", "cohesive energy": "r²SCAN+rVV10+SOC in our DFT code"}, "values": {"formation energy": -0.581}, "minus_measured": {"formation energy": 0.026}, "vCPU_hours": 0.044, "longest_run": "Our DFT code, r²SCAN+rVV10+SOC single point with density of states (4 atoms, 2,156 k-points): 10 s on 16 vCPUs (AMD EPYC)"}, {"method": "r²SCAN, corrected for spin–orbit coupling", "program": "our DFT code", "structure_from": "r²SCAN", "spin_orbit_shift_from": {"formation energy": "r²SCAN+SOC in our DFT code", "cohesive energy": "r²SCAN+SOC in our DFT code"}, "values": {"formation energy": -0.572}, "minus_measured": {"formation energy": 0.035}, "vCPU_hours": 0.036, "longest_run": "Our DFT code, r²SCAN+SOC single point with density of states (4 atoms, 2,156 k-points): 8 s on 16 vCPUs (AMD EPYC)"}], "hybrid functionals": [{"method": "B3LYP", "program": "our DFT code", "values": {"formation energy": -0.609}, "minus_measured": {"formation energy": -0.002}, "volume_above_measured_percent": 6.9, "vCPU_hours": 1.4, "longest_run": "Our DFT code, B3LYP single point (4 atoms, 384 k-points, spin-polarised): 97 s on 16 vCPUs (Intel Xeon)", "notes_on_the_results": {"notes": ["Its formation energy is from fcc Pt (space group Fm-3m, ferromagnetic in the lowest state that our search found in B3LYP, unlike the real metal) and grey Sn (space group Fd-3m)."]}}, {"method": "HSE06", "program": "our DFT code", "notes": ["Its formation energy is from fcc Pt (space group Fm-3m, ferromagnetic in the lowest state that our search found in HSE06, unlike the real metal; the moments lower it by about 40 meV per atom) and grey Sn (space group Fd-3m)."], "values": {"formation energy": -0.692}, "minus_measured": {"formation energy": -0.085}, "volume_above_measured_percent": 1.2, "vCPU_hours": 0.87, "longest_run": "Our DFT code, HSE06 relaxation (4 atoms, 384 k-points, 4 steps): 83 s on 16 vCPUs (AMD EPYC)"}, {"method": "HSE06", "program": "VASP 6.6.1", "notes": ["Its formation energy is from fcc Pt (space group Fm-3m, ferromagnetic in the lowest state that our search found in HSE06, unlike the real metal; the moments lower it by about 40 meV per atom) and grey Sn (space group Fd-3m)."], "values": {"formation energy": -0.701}, "minus_measured": {"formation energy": -0.094}, "volume_above_measured_percent": 1.1}, {"method": "HSE06+D3", "program": "our DFT code", "values": {"formation energy": -0.724}, "minus_measured": {"formation energy": -0.117}, "volume_above_measured_percent": -2.8, "vCPU_hours": 1.6, "longest_run": "Our DFT code, HSE06+D3 relaxation (4 atoms, 384 k-points, 5 steps): 3.7 min on 16 vCPUs (Intel Xeon)", "notes_on_the_results": {"notes": ["Its formation energy is from fcc Pt (space group Fm-3m, ferromagnetic in the lowest state that our search found in HSE06+D3, unlike the real metal; the moments lower it by about 40 meV per atom) and grey Sn (space group Fd-3m)."]}}, {"method": "HSEsol", "program": "our DFT code", "values": {"formation energy": -0.713}, "minus_measured": {"formation energy": -0.106}, "volume_above_measured_percent": -1.3, "vCPU_hours": 1.0, "longest_run": "Our DFT code, HSEsol relaxation (4 atoms, 384 k-points, 5 steps): 93 s on 16 vCPUs (AMD EPYC)", "notes_on_the_results": {"notes": ["Its formation energy is from fcc Pt (space group Fm-3m, ferromagnetic in the lowest state that our search found in HSEsol, unlike the real metal) and grey Sn (space group Fd-3m)."]}}, {"method": "PBE0", "program": "our DFT code", "values": {"formation energy": -0.694}, "minus_measured": {"formation energy": -0.087}, "volume_above_measured_percent": 1.2, "vCPU_hours": 2.0, "longest_run": "Our DFT code, PBE0 single point (4 atoms, 384 k-points, spin-polarised): 3.2 min on 16 vCPUs (Intel Xeon)", "notes_on_the_results": {"notes": ["Its formation energy is from fcc Pt (space group Fm-3m, ferromagnetic in the lowest state that our search found in PBE0, unlike the real metal) and grey Sn (space group Fd-3m)."]}}, {"method": "r²SCANh", "program": "our DFT code", "values": {"formation energy": -0.656}, "minus_measured": {"formation energy": -0.049}, "volume_above_measured_percent": 0.9, "vCPU_hours": 0.94, "longest_run": "Our DFT code, r²SCANh relaxation (4 atoms, 384 k-points, 5 steps): 88 s on 16 vCPUs (AMD EPYC)", "notes_on_the_results": {"notes": ["Its formation energy is from fcc Pt (space group Fm-3m, ferromagnetic in the lowest state that our search found in r²SCANh, unlike the real metal) and grey Sn (space group Fd-3m)."]}}, {"method": "HSE06, corrected for spin–orbit coupling", "program": "our DFT code", "structure_from": "HSE06", "spin_orbit_shift_from": {"formation energy": "r²SCAN+SOC in our DFT code"}, "notes": ["Its formation energy is from fcc Pt (space group Fm-3m, ferromagnetic in the lowest state that our search found in HSE06, unlike the real metal; the moments lower it by about 40 meV per atom) and grey Sn (space group Fd-3m)."], "values": {"formation energy": -0.656}, "minus_measured": {"formation energy": -0.049}, "vCPU_hours": 0.04, "longest_run": "Our DFT code, r²SCAN+SOC single point with density of states (4 atoms, 2,156 k-points): 9 s on 16 vCPUs (AMD EPYC)"}], "the RPA": [{"method": "RPA", "program": "VASP 6.6.1", "structure_from": "r²SCAN", "qualified_as": {"formation energy": "from white Sn"}, "uncertainty_of_the_calculation": {"formation energy": 0.03, "cohesive energy": 0.14}, "notes": ["The RPA's orbitals, r²SCAN's and not PBEsol's, were chosen here partly because they matched measured energies and volumes slightly better, in tests that may have included this crystal."], "values": {"formation energy": -0.66, "cohesive energy": 5.08}, "minus_measured": {"formation energy": -0.05, "cohesive energy": -0.02}}]}, "without_a_value": [{"methods": ["revTPSS in VASP"], "why": "Our set-up doesn't run it."}, {"methods": ["r²SCAN-L in VASP"], "why": "Our set-up doesn't run it."}, {"methods": ["AFQMC on cohesion, on r²SCAN in our DFT code"], "why": "Our set-up doesn't run it: As it's set up here, AFQMC walks closed shells at one k-point, so it takes only an insulator without moments, and this crystal isn't one."}, {"methods": ["diffusion Monte Carlo on cohesion, on r²SCAN in our DFT code"], "why": "Our set-up doesn't run it: As it's set up here, diffusion Monte Carlo takes only an insulator without moments, and this crystal isn't one."}]}